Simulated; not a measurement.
{"formula": "MgO", "space_group": "Fm-3m", "property": "permittivity and refractive index", "units": {}, "notes": ["A static permittivity can change greatly with temperature where a phonon is soft.", "An index that is measured with visible or near-infrared light lies above its long-wavelength limit, and the more so the nearer the light is to the gap.", "The starting structure is a measured one from the Crystallography Open Database, with 2 atoms in the primitive cell.", "A method without structure_from relaxed the crystal itself. Its time sums all of its runs on this crystal, with any search of magnetic orders. A method with structure_from starts from that ground state, whose runs its time leaves out, and so does one with relaxed_again_from, which then relaxes the crystal by its own method. Runs on elements and free atoms, which many crystals share, are mostly left out too. Machines differ, so like runs' times can differ severalfold. K-points are counted before symmetry."], "measured": [{"quantity": "static permittivity", "value": 9.83, "conditions": "at 300 K, by the method of substitution, on a single crystal", "source": "Fontanella et al., Journal of Applied Physics, 1974"}, {"quantity": "electronic permittivity", "value": 2.95, "conditions": "at 295 K, by infrared reflectance, on a single crystal", "source": "Sun et al., arXiv:0704.2267, 2007"}, {"quantity": "refractive index", "value": 1.735, "conditions": "for visible light", "source": "quoted by Fleischer et al., U.S. Geological Survey Bulletin 1627, 1984"}], "calculated": {"the local density approximation": [{"method": "LDA", "program": "our DFT code", "structure_from": "LDA", "calculation": "the dielectric response", "qualified_as": {"refractive index": "of the electrons alone, at long wavelengths; not at the measured wavelength"}, "values": {"static permittivity": 9.77, "electronic permittivity": 3.18, "refractive index": 1.78}, "minus_measured": {"static permittivity": -0.06, "electronic permittivity": 0.23}, "vCPU_hours": 0.0056, "longest_run": "Our DFT code, LDA DFPT Γ-point phonons, permittivity and Born charges with their ground state (2 atoms, 8×8×8 k-mesh, 8×8×8 k-mesh for the field's response in a reduced basis): 5 s on 4 vCPUs (Intel Xeon)"}], "GGAs": [{"method": "BLYP", "program": "our DFT code", "structure_from": "BLYP", "calculation": "the dielectric response", "qualified_as": {"refractive index": "of the electrons alone, at long wavelengths; not at the measured wavelength"}, "values": {"static permittivity": 12.0, "electronic permittivity": 3.14, "refractive index": 1.77}, "minus_measured": {"static permittivity": 2.2, "electronic permittivity": 0.19}, "vCPU_hours": 0.0056, "longest_run": "Our DFT code, BLYP DFPT Γ-point phonons, permittivity and Born charges with their ground state (2 atoms, 432 k-points, 576-point k-mesh for the field's response in a reduced basis): 5 s on 4 vCPUs (Intel Xeon)"}, {"method": "PBE", "program": "our DFT code", "structure_from": "PBE", "calculation": "the dielectric response", "qualified_as": {"refractive index": "of the electrons alone, at long wavelengths; not at the measured wavelength"}, "values": {"static permittivity": 11.2, "electronic permittivity": 3.24, "refractive index": 1.8}, "minus_measured": {"static permittivity": 1.4, "electronic permittivity": 0.29}, "vCPU_hours": 0.0078, "longest_run": "Our DFT code, PBE DFPT Γ-point phonons, permittivity and Born charges with their ground state (2 atoms, 432 k-points, 576-point k-mesh for the field's response in a reduced basis): 7 s on 4 vCPUs (Intel Xeon)"}, {"method": "PBEsol", "program": "our DFT code", "structure_from": "PBEsol", "calculation": "the dielectric response", "qualified_as": {"refractive index": "of the electrons alone, at long wavelengths; not at the measured wavelength"}, "values": {"static permittivity": 10.4, "electronic permittivity": 3.25, "refractive index": 1.8}, "minus_measured": {"static permittivity": 0.6, "electronic permittivity": 0.3}, "vCPU_hours": 0.0056, "longest_run": "Our DFT code, PBEsol DFPT Γ-point phonons, permittivity and Born charges with their ground state (2 atoms, 8×8×8 k-mesh, 8×8×8 k-mesh for the field's response in a reduced basis): 5 s on 4 vCPUs (Intel Xeon)"}, {"method": "PBEsol", "program": "our DFT code", "structure_from": "r²SCAN", "calculation": "the electrons' response", "qualified_as": {"electronic permittivity": "on the structure from r²SCAN", "refractive index": "on the structure from r²SCAN, of the electrons alone, at long wavelengths; not at the measured wavelength"}, "values": {"electronic permittivity": 3.24, "refractive index": 1.8}, "minus_measured": {"electronic permittivity": 0.29}, "vCPU_hours": 0.027, "longest_run": "Our DFT code, PBEsol DFPT permittivity and Born charges with their ground state (2 atoms, 8×8×8 k-mesh, 8×8×8 k-mesh for the field's response in a reduced basis): 22 s on 4 vCPUs (Intel Xeon)"}, {"method": "revPBE", "program": "our DFT code", "structure_from": "revPBE", "calculation": "the dielectric response", "qualified_as": {"refractive index": "of the electrons alone, at long wavelengths; not at the measured wavelength"}, "values": {"static permittivity": 11.8, "electronic permittivity": 3.25, "refractive index": 1.8}, "minus_measured": {"static permittivity": 2.0, "electronic permittivity": 0.3}, "vCPU_hours": 0.02, "longest_run": "Our DFT code, revPBE DFPT Γ-point phonons, permittivity and Born charges with their ground state (2 atoms, 432 k-points, 576-point k-mesh for the field's response in a reduced basis): 18 s on 4 vCPUs (Intel Xeon)"}, {"method": "RPBE", "program": "our DFT code", "structure_from": "RPBE", "calculation": "the dielectric response", "qualified_as": {"refractive index": "of the electrons alone, at long wavelengths; not at the measured wavelength"}, "values": {"static permittivity": 12.0, "electronic permittivity": 3.26, "refractive index": 1.8}, "minus_measured": {"static permittivity": 2.2, "electronic permittivity": 0.31}, "vCPU_hours": 0.0067, "longest_run": "Our DFT code, RPBE DFPT Γ-point phonons, permittivity and Born charges with their ground state (2 atoms, 432 k-points, 576-point k-mesh for the field's response in a reduced basis): 6 s on 4 vCPUs (Intel Xeon)"}], "GGAs with dispersion forces": [{"method": "PBE+D3", "program": "our DFT code", "structure_from": "PBE+D3", "calculation": "the dielectric response", "qualified_as": {"refractive index": "of the electrons alone, at long wavelengths; not at the measured wavelength"}, "values": {"static permittivity": 10.1, "electronic permittivity": 3.2, "refractive index": 1.79}, "minus_measured": {"static permittivity": 0.3, "electronic permittivity": 0.25}, "vCPU_hours": 0.0067, "longest_run": "Our DFT code, PBE+D3 DFPT Γ-point phonons, permittivity and Born charges with their ground state (2 atoms, 8×8×8 k-mesh, 8×8×8 k-mesh for the field's response in a reduced basis): 6 s on 4 vCPUs (Intel Xeon)"}, {"method": "revPBE+D3", "program": "our DFT code", "structure_from": "revPBE+D3", "calculation": "the dielectric response", "qualified_as": {"refractive index": "of the electrons alone, at long wavelengths; not at the measured wavelength"}, "values": {"static permittivity": 9.65, "electronic permittivity": 3.17, "refractive index": 1.78}, "minus_measured": {"static permittivity": -0.18, "electronic permittivity": 0.22}, "vCPU_hours": 0.0044, "longest_run": "Our DFT code, revPBE+D3 DFPT Γ-point phonons, permittivity and Born charges with their ground state (2 atoms, 8×8×8 k-mesh, 8×8×8 k-mesh for the field's response in a reduced basis): 4 s on 4 vCPUs (Intel Xeon)"}], "meta-GGAs": [{"method": "r²SCAN", "program": "our DFT code", "structure_from": "r²SCAN", "calculation": "the dielectric response", "qualified_as": {"refractive index": "of the electrons alone, at long wavelengths; not at the measured wavelength"}, "values": {"static permittivity": 9.76, "electronic permittivity": 3.0, "refractive index": 1.73}, "minus_measured": {"static permittivity": -0.07, "electronic permittivity": 0.05}, "vCPU_hours": 0.013, "longest_run": "Our DFT code, r²SCAN DFPT Γ-point phonons, permittivity and Born charges with their ground state (2 atoms, 8×8×8 k-mesh, 8×8×8 k-mesh for the field's response in a reduced basis, 12×12×12 k-mesh for the sum of the electric susceptibility): 12 s on 4 vCPUs (Intel Xeon)"}, {"method": "r²SCAN", "program": "VASP 6.6.1", "structure_from": "r²SCAN", "calculation": "the dielectric response", "qualified_as": {"refractive index": "of the electrons alone, at long wavelengths; not at the measured wavelength"}, "notes": ["VASP calculated the response to a field from finite fields, and the vibrations at Γ from displacements in r²SCAN, for the crystal as our DFT code relaxed it."], "values": {"static permittivity": 9.49, "electronic permittivity": 2.93, "refractive index": 1.71}, "minus_measured": {"static permittivity": -0.34, "electronic permittivity": -0.02}}, {"method": "r²SCAN", "program": "our DFT code", "structure_from": "r²SCAN+rVV10", "calculation": "the dielectric response", "qualified_as": {"refractive index": "of the electrons alone, at long wavelengths; not at the measured wavelength"}, "values": {"electronic permittivity": 2.99, "refractive index": 1.73}, "minus_measured": {"electronic permittivity": 0.04}, "vCPU_hours": 0.02, "longest_run": "Our DFT code, r²SCAN+rVV10 finite-difference Γ-point phonons with their ground state (2 atoms, 8×8×8 k-mesh): 11 s on 4 vCPUs (Intel Xeon)", "time_is_shared_with": ["r²SCAN+rVV10"]}, {"method": "r²SCAN", "program": "our DFT code", "structure_from": "r²SCAN+D4", "calculation": "the dielectric response", "qualified_as": {"refractive index": "of the electrons alone, at long wavelengths; not at the measured wavelength"}, "values": {"electronic permittivity": 2.99, "refractive index": 1.73}, "minus_measured": {"electronic permittivity": 0.04}, "vCPU_hours": 0.013, "longest_run": "Our DFT code, r²SCAN DFPT permittivity and Born charges with their ground state (2 atoms, 8×8×8 k-mesh, 8×8×8 k-mesh for the field's response in a reduced basis): 7 s on 4 vCPUs (Intel Xeon)", "time_is_shared_with": ["r²SCAN+D4"]}, {"method": "r²SCAN with independent particles and r²SCAN's gap", "program": "our DFT code", "structure_from": "r²SCAN", "calculation": "an absorption spectrum", "values": {"electronic permittivity": 2.96}, "minus_measured": {"electronic permittivity": 0.01}, "vCPU_hours": 0.0044, "longest_run": "Our DFT code, r²SCAN single point with independent-particle optics (2 atoms, 10×10×10 k-mesh, 6 empty bands): 2 s on 4 vCPUs (Intel Xeon)", "time_is_shared_with": ["r²SCAN with independent particles and r²SCAN's gap, at 589 nm", "r²SCAN with independent particles and r²SCAN's gap, at long wavelengths"]}, {"method": "r²SCAN with independent particles and r²SCAN's gap, at 589 nm", "program": "our DFT code", "structure_from": "r²SCAN", "calculation": "an absorption spectrum", "values": {"refractive index": 1.74}, "minus_measured": {"refractive index": 0.0}, "vCPU_hours": 0.0044, "longest_run": "Our DFT code, r²SCAN single point with independent-particle optics (2 atoms, 10×10×10 k-mesh, 6 empty bands): 2 s on 4 vCPUs (Intel Xeon)", "time_is_shared_with": ["r²SCAN with independent particles and r²SCAN's gap", "r²SCAN with independent particles and r²SCAN's gap, at long wavelengths"]}, {"method": "r²SCAN with independent particles and r²SCAN's gap, at long wavelengths", "program": "our DFT code", "structure_from": "r²SCAN", "calculation": "an absorption spectrum", "qualified_as": {"refractive index": "not at the measured wavelength"}, "values": {"refractive index": 1.72}, "vCPU_hours": 0.0044, "longest_run": "Our DFT code, r²SCAN single point with independent-particle optics (2 atoms, 10×10×10 k-mesh, 6 empty bands): 2 s on 4 vCPUs (Intel Xeon)", "time_is_shared_with": ["r²SCAN with independent particles and r²SCAN's gap", "r²SCAN with independent particles and r²SCAN's gap, at 589 nm"]}, {"method": "r²SCAN+D3", "program": "our DFT code", "structure_from": "r²SCAN+D3", "calculation": "the dielectric response", "qualified_as": {"refractive index": "of the electrons alone, at long wavelengths; not at the measured wavelength"}, "values": {"static permittivity": 9.35, "electronic permittivity": 2.99, "refractive index": 1.73}, "minus_measured": {"static permittivity": -0.48, "electronic permittivity": 0.04}, "vCPU_hours": 0.027, "longest_run": "Our DFT code, r²SCAN+D3 DFPT Γ-point phonons, permittivity and Born charges with their ground state (2 atoms, 8×8×8 k-mesh, 8×8×8 k-mesh for the field's response in a reduced basis): 24 s on 4 vCPUs (Intel Xeon)"}, {"method": "r²SCAN+D4", "program": "our DFT code", "structure_from": "r²SCAN+D4", "calculation": "the dielectric response", "values": {"static permittivity": 9.59}, "minus_measured": {"static permittivity": -0.24}, "vCPU_hours": 0.013, "longest_run": "Our DFT code, r²SCAN DFPT permittivity and Born charges with their ground state (2 atoms, 8×8×8 k-mesh, 8×8×8 k-mesh for the field's response in a reduced basis): 7 s on 4 vCPUs (Intel Xeon)", "time_is_shared_with": ["r²SCAN"]}, {"method": "r²SCAN+rVV10", "program": "our DFT code", "structure_from": "r²SCAN+rVV10", "calculation": "the dielectric response", "values": {"static permittivity": 9.54}, "minus_measured": {"static permittivity": -0.29}, "vCPU_hours": 0.02, "longest_run": "Our DFT code, r²SCAN+rVV10 finite-difference Γ-point phonons with their ground state (2 atoms, 8×8×8 k-mesh): 11 s on 4 vCPUs (Intel Xeon)", "time_is_shared_with": ["r²SCAN"]}], "hybrid functionals": [{"method": "B3LYP", "program": "our DFT code", "structure_from": "B3LYP", "calculation": "the dielectric response", "qualified_as": {"refractive index": "of the electrons alone, at long wavelengths; not at the measured wavelength"}, "values": {"static permittivity": 10.7, "electronic permittivity": 2.92, "refractive index": 1.71}, "minus_measured": {"static permittivity": 0.9, "electronic permittivity": -0.03}, "vCPU_hours": 0.058, "longest_run": "Our DFT code, B3LYP DFPT Γ-point phonons with their ground state (2 atoms, 8×8×8 k-mesh): 9 s on 16 vCPUs (Intel Xeon)"}, {"method": "HSE06", "program": "our DFT code", "structure_from": "HSE06", "calculation": "the dielectric response", "qualified_as": {"refractive index": "of the electrons alone, at long wavelengths; not at the measured wavelength"}, "values": {"static permittivity": 10.0, "electronic permittivity": 2.97, "refractive index": 1.72}, "minus_measured": {"static permittivity": 0.2, "electronic permittivity": 0.02}, "vCPU_hours": 0.1, "longest_run": "Our DFT code, HSE06 DFPT Γ-point phonons with their ground state (2 atoms, 8×8×8 k-mesh): 10 s on 16 vCPUs (Intel Xeon)"}, {"method": "HSE06", "program": "our DFT code", "structure_from": "r²SCAN", "calculation": "the electrons' response", "qualified_as": {"electronic permittivity": "on the structure from r²SCAN", "refractive index": "on the structure from r²SCAN, of the electrons alone, at long wavelengths; not at the measured wavelength"}, "values": {"electronic permittivity": 2.97, "refractive index": 1.72}, "minus_measured": {"electronic permittivity": 0.02}, "vCPU_hours": 0.049, "longest_run": "Our DFT code, HSE06 DFPT permittivity and Born charges with their ground state (2 atoms, 5×5×5 k-mesh, 6×6×6 k-mesh for the field's response in a reduced basis, 4×4×4 k-mesh for the exact exchange in that response): 10 s on 16 vCPUs (Intel Xeon)"}, {"method": "HSE06+D3", "program": "our DFT code", "structure_from": "HSE06+D3", "calculation": "the dielectric response", "qualified_as": {"refractive index": "of the electrons alone, at long wavelengths; not at the measured wavelength"}, "values": {"static permittivity": 9.02, "electronic permittivity": 2.95, "refractive index": 1.72}, "minus_measured": {"static permittivity": -0.81, "electronic permittivity": 0.0}, "vCPU_hours": 0.084, "longest_run": "Our DFT code, HSE06 DFPT permittivity and Born charges with their ground state (2 atoms, 5×5×5 k-mesh, 6×6×6 k-mesh for the field's response in a reduced basis, 4×4×4 k-mesh for the exact exchange in that response): 9 s on 16 vCPUs (Intel Xeon)"}, {"method": "HSEsol", "program": "our DFT code", "structure_from": "HSEsol", "calculation": "the dielectric response", "qualified_as": {"refractive index": "of the electrons alone, at long wavelengths; not at the measured wavelength"}, "values": {"static permittivity": 9.55, "electronic permittivity": 2.97, "refractive index": 1.72}, "minus_measured": {"static permittivity": -0.28, "electronic permittivity": 0.02}, "vCPU_hours": 0.08, "longest_run": "Our DFT code, HSEsol DFPT Γ-point phonons with their ground state (2 atoms, 8×8×8 k-mesh): 8 s on 16 vCPUs (Intel Xeon)"}, {"method": "PBE0", "program": "our DFT code", "structure_from": "PBE0", "calculation": "the dielectric response", "qualified_as": {"refractive index": "of the electrons alone, at long wavelengths; not at the measured wavelength"}, "values": {"static permittivity": 10.0, "electronic permittivity": 2.95, "refractive index": 1.72}, "minus_measured": {"static permittivity": 0.2, "electronic permittivity": 0.0}, "vCPU_hours": 0.13, "longest_run": "Our DFT code, PBE0 single point (2 atoms, 5×5×5 k-mesh): 18 s on 16 vCPUs (Intel Xeon)"}, {"method": "r²SCAN with independent particles and HSE06's gap", "program": "our DFT code", "structure_from": "r²SCAN", "calculation": "an absorption spectrum", "values": {"electronic permittivity": 2.84}, "minus_measured": {"electronic permittivity": -0.11}, "vCPU_hours": 0.013, "longest_run": "Our DFT code, HSE06 single point (2 atoms, 7×7×7 k-mesh): 2 s on 16 vCPUs (Intel Xeon)", "time_is_shared_with": ["r²SCAN with independent particles and HSE06's gap, at 589 nm", "r²SCAN with independent particles and HSE06's gap, at long wavelengths"]}, {"method": "r²SCAN with independent particles and HSE06's gap, at 589 nm", "program": "our DFT code", "structure_from": "r²SCAN", "calculation": "an absorption spectrum", "values": {"refractive index": 1.7}, "minus_measured": {"refractive index": -0.04}, "vCPU_hours": 0.013, "longest_run": "Our DFT code, HSE06 single point (2 atoms, 7×7×7 k-mesh): 2 s on 16 vCPUs (Intel Xeon)", "time_is_shared_with": ["r²SCAN with independent particles and HSE06's gap", "r²SCAN with independent particles and HSE06's gap, at long wavelengths"]}, {"method": "r²SCAN with independent particles and HSE06's gap, at long wavelengths", "program": "our DFT code", "structure_from": "r²SCAN", "calculation": "an absorption spectrum", "qualified_as": {"refractive index": "not at the measured wavelength"}, "values": {"refractive index": 1.68}, "vCPU_hours": 0.013, "longest_run": "Our DFT code, HSE06 single point (2 atoms, 7×7×7 k-mesh): 2 s on 16 vCPUs (Intel Xeon)", "time_is_shared_with": ["r²SCAN with independent particles and HSE06's gap", "r²SCAN with independent particles and HSE06's gap, at 589 nm"]}, {"method": "r²SCAN0", "program": "our DFT code", "structure_from": "r²SCAN0", "calculation": "the dielectric response", "qualified_as": {"refractive index": "of the electrons alone, at long wavelengths; not at the measured wavelength"}, "values": {"static permittivity": 9.25, "electronic permittivity": 2.84, "refractive index": 1.68}, "minus_measured": {"static permittivity": -0.58, "electronic permittivity": -0.11}, "vCPU_hours": 0.071, "longest_run": "Our DFT code, r²SCAN0 DFPT Γ-point phonons with their ground state (2 atoms, 8×8×8 k-mesh): 8 s on 16 vCPUs (Intel Xeon)"}, {"method": "r²SCANh", "program": "our DFT code", "structure_from": "r²SCANh", "calculation": "the dielectric response", "qualified_as": {"refractive index": "of the electrons alone, at long wavelengths; not at the measured wavelength"}, "values": {"static permittivity": 9.53, "electronic permittivity": 2.92, "refractive index": 1.71}, "minus_measured": {"static permittivity": -0.3, "electronic permittivity": -0.03}, "vCPU_hours": 0.071, "longest_run": "Our DFT code, r²SCANh DFPT Γ-point phonons with their ground state (2 atoms, 8×8×8 k-mesh): 9 s on 16 vCPUs (Intel Xeon)"}], "GW and the Bethe–Salpeter equation": [{"method": "r²SCAN with independent particles and G₀W₀'s gap", "program": "our DFT code", "structure_from": "r²SCAN", "calculation": "an absorption spectrum", "values": {"electronic permittivity": 2.65}, "minus_measured": {"electronic permittivity": -0.3}, "vCPU_hours": 0.064, "longest_run": "Our DFT code, G₀W₀@r²SCAN quasiparticle energies with their ground state (2 atoms, 3×3×3 k-mesh, 628 bands, 600 eV screening cutoff): 25 s on 4 vCPUs (Intel Xeon)", "time_is_shared_with": ["r²SCAN with independent particles and G₀W₀'s gap, at 589 nm", "r²SCAN with independent particles and G₀W₀'s gap, at long wavelengths"]}, {"method": "r²SCAN with independent particles and G₀W₀'s gap, at 589 nm", "program": "our DFT code", "structure_from": "r²SCAN", "calculation": "an absorption spectrum", "notes": ["A shift to G₀W₀'s gap, with no excitons to draw the absorption back down, tends to make the index and its dispersion too low, most where the gap is wide."], "values": {"refractive index": 1.64}, "minus_measured": {"refractive index": -0.1}, "vCPU_hours": 0.064, "longest_run": "Our DFT code, G₀W₀@r²SCAN quasiparticle energies with their ground state (2 atoms, 3×3×3 k-mesh, 628 bands, 600 eV screening cutoff): 25 s on 4 vCPUs (Intel Xeon)", "time_is_shared_with": ["r²SCAN with independent particles and G₀W₀'s gap", "r²SCAN with independent particles and G₀W₀'s gap, at long wavelengths"]}, {"method": "r²SCAN with independent particles and G₀W₀'s gap, at long wavelengths", "program": "our DFT code", "structure_from": "r²SCAN", "calculation": "an absorption spectrum", "qualified_as": {"refractive index": "not at the measured wavelength"}, "notes": ["A shift to G₀W₀'s gap, with no excitons to draw the absorption back down, tends to make the index and its dispersion too low, most where the gap is wide."], "values": {"refractive index": 1.63}, "vCPU_hours": 0.064, "longest_run": "Our DFT code, G₀W₀@r²SCAN quasiparticle energies with their ground state (2 atoms, 3×3×3 k-mesh, 628 bands, 600 eV screening cutoff): 25 s on 4 vCPUs (Intel Xeon)", "time_is_shared_with": ["r²SCAN with independent particles and G₀W₀'s gap", "r²SCAN with independent particles and G₀W₀'s gap, at 589 nm"]}]}}